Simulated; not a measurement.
{"formula": "YInO3", "space_group": "P6_3cm", "property": "cell", "units": {"volume": "Å³ per atom", "a": "Å", "c": "Å"}, "notes": ["The measured volume is a single paper's, mostly at room temperature, and other papers' can differ from it by 1 or 2%.", "A calculated cell leaves out zero-point and thermal expansion, unless its method names them.", "The starting structure is a measured one from the Crystallography Open Database, with 30 atoms in the primitive cell.", "A method without structure_from relaxed the crystal itself. Its time sums all of its runs on this crystal, with any search of magnetic orders. A method with structure_from starts from that ground state, whose runs its time leaves out, and so does one with relaxed_again_from, which then relaxes the crystal by its own method. Runs on elements and free atoms, which many crystals share, are mostly left out too. Machines differ, so like runs' times can differ severalfold. K-points are counted before symmetry."], "measured": [{"quantity": "volume", "value": 13.86, "conditions": "at an unlisted temperature", "source": "Pistorius and Kruger, Journal of Inorganic and Nuclear Chemistry 38, 1471, 1976; COD 4031663"}, {"quantity": "a", "value": 6.26, "conditions": "at an unlisted temperature", "source": "Pistorius and Kruger, Journal of Inorganic and Nuclear Chemistry 38, 1471, 1976; COD 4031663"}, {"quantity": "c", "value": 12.249, "conditions": "at an unlisted temperature", "source": "Pistorius and Kruger, Journal of Inorganic and Nuclear Chemistry 38, 1471, 1976; COD 4031663"}], "calculated": {"the local density approximation": [{"method": "LDA", "program": "dft", "values": {"volume": 13.49, "a": 6.21, "c": 12.113}, "minus_measured": {"volume": -0.37, "a": -0.05, "c": -0.136}, "volume_above_measured_percent": -2.7, "vCPU_hours": 0.22, "longest_run": "LDA single point (30 atoms, 32 k-points, spin-polarised): 31 s on 4 vCPUs (Intel Xeon)"}], "GGAs": [{"method": "BLYP", "program": "dft", "values": {"volume": 14.8, "a": 6.409, "c": 12.482}, "minus_measured": {"volume": 0.94, "a": 0.149, "c": 0.233}, "volume_above_measured_percent": 6.8, "vCPU_hours": 0.24, "longest_run": "BLYP relaxation (30 atoms, 32 k-points, 6 steps): 30 s on 4 vCPUs (Intel Xeon)"}, {"method": "PBE", "program": "dft", "values": {"volume": 14.37, "a": 6.345, "c": 12.361}, "minus_measured": {"volume": 0.51, "a": 0.085, "c": 0.112}, "volume_above_measured_percent": 3.7, "vCPU_hours": 0.29, "longest_run": "PBE relaxation (30 atoms, 32 k-points, 5 steps): 42 s on 4 vCPUs (AMD EPYC)"}, {"method": "PBEsol", "program": "dft", "values": {"volume": 13.87, "a": 6.27, "c": 12.221}, "minus_measured": {"volume": 0.01, "a": 0.01, "c": -0.028}, "volume_above_measured_percent": 0.1, "vCPU_hours": 0.34, "longest_run": "PBEsol single point with band energies (30 atoms, 32 k-points, bands at 40 k-points): 35 s on 16 vCPUs (Intel Xeon)"}, {"method": "revPBE", "program": "dft", "values": {"volume": 14.64, "a": 6.387, "c": 12.433}, "minus_measured": {"volume": 0.78, "a": 0.127, "c": 0.184}, "volume_above_measured_percent": 5.6, "vCPU_hours": 0.23, "longest_run": "revPBE relaxation (30 atoms, 32 k-points, 5 steps): 34 s on 4 vCPUs (Intel Xeon)"}, {"method": "RPBE", "program": "dft", "values": {"volume": 14.74, "a": 6.402, "c": 12.461}, "minus_measured": {"volume": 0.88, "a": 0.142, "c": 0.212}, "volume_above_measured_percent": 6.4, "vCPU_hours": 0.25, "longest_run": "RPBE relaxation (30 atoms, 32 k-points, 5 steps): 40 s on 4 vCPUs (AMD EPYC)"}], "GGAs with dispersion forces": [{"method": "PBE+D3", "program": "dft", "values": {"volume": 14.12, "a": 6.305, "c": 12.304}, "minus_measured": {"volume": 0.26, "a": 0.045, "c": 0.055}, "volume_above_measured_percent": 1.9, "vCPU_hours": 0.25, "longest_run": "PBE+D3 single point (30 atoms, 108 k-points): 46 s on 4 vCPUs (Intel Xeon)"}, {"method": "revPBE+D3", "program": "dft", "values": {"volume": 14.15, "a": 6.306, "c": 12.324}, "minus_measured": {"volume": 0.29, "a": 0.046, "c": 0.075}, "volume_above_measured_percent": 2.1, "vCPU_hours": 0.27, "longest_run": "revPBE+D3 relaxation (30 atoms, 32 k-points, 5 steps): 40 s on 4 vCPUs (AMD EPYC)"}], "meta-GGAs": [{"method": "r²SCAN", "program": "dft", "values": {"volume": 14.01, "a": 6.288, "c": 12.27}, "minus_measured": {"volume": 0.15, "a": 0.028, "c": 0.021}, "volume_above_measured_percent": 1.1, "vCPU_hours": 0.32, "longest_run": "r²SCAN single point (30 atoms, 108 k-points): 53 s on 4 vCPUs (Intel Xeon)"}, {"method": "r²SCAN+D3", "program": "dft", "values": {"volume": 13.9, "a": 6.271, "c": 12.244}, "minus_measured": {"volume": 0.04, "a": 0.011, "c": -0.005}, "volume_above_measured_percent": 0.3, "vCPU_hours": 0.26, "longest_run": "r²SCAN+D3 single point (30 atoms, 32 k-points, spin-polarised): 30 s on 4 vCPUs (AMD EPYC)"}, {"method": "r²SCAN+D4", "program": "dft", "values": {"volume": 13.92, "a": 6.274, "c": 12.248}, "minus_measured": {"volume": 0.06, "a": 0.014, "c": -0.001}, "volume_above_measured_percent": 0.4, "vCPU_hours": 0.26, "longest_run": "r²SCAN+D4 single point (30 atoms, 108 k-points): 30 s on 4 vCPUs (AMD EPYC)"}, {"method": "r²SCAN+rVV10", "program": "dft", "values": {"volume": 13.9, "a": 6.27, "c": 12.246}, "minus_measured": {"volume": 0.04, "a": 0.01, "c": -0.003}, "volume_above_measured_percent": 0.3, "vCPU_hours": 0.25, "longest_run": "r²SCAN+rVV10 single point (30 atoms, 32 k-points, spin-polarised): 42 s on 4 vCPUs (Intel Xeon Platinum 8488C)"}], "hybrid functionals": [{"method": "B3LYP", "program": "dft", "values": {"volume": 14.32, "a": 6.336, "c": 12.353}, "minus_measured": {"volume": 0.46, "a": 0.076, "c": 0.104}, "volume_above_measured_percent": 3.3, "vCPU_hours": 0.88, "longest_run": "B3LYP relaxation (30 atoms, 18 k-points, 5 steps): 77 s on 16 vCPUs (AMD EPYC)"}, {"method": "HSE06", "program": "dft", "values": {"volume": 13.93, "a": 6.278, "c": 12.247}, "minus_measured": {"volume": 0.07, "a": 0.018, "c": -0.002}, "volume_above_measured_percent": 0.5, "vCPU_hours": 0.81, "longest_run": "HSE06 relaxation (30 atoms, 18 k-points, 4 steps): 74 s on 16 vCPUs (AMD EPYC)"}, {"method": "HSE06+D3", "program": "dft", "values": {"volume": 13.64, "a": 6.229, "c": 12.175}, "minus_measured": {"volume": -0.22, "a": -0.031, "c": -0.074}, "volume_above_measured_percent": -1.6, "vCPU_hours": 0.87, "longest_run": "HSE06+D3 relaxation (30 atoms, 18 k-points, 5 steps): 75 s on 16 vCPUs (Intel Xeon)"}, {"method": "HSEsol", "program": "dft", "values": {"volume": 13.61, "a": 6.23, "c": 12.146}, "minus_measured": {"volume": -0.25, "a": -0.03, "c": -0.103}, "volume_above_measured_percent": -1.8, "vCPU_hours": 1.9, "longest_run": "HSEsol relaxation (30 atoms, 18 k-points, 6 steps): 4.0 min on 16 vCPUs (AMD EPYC)"}, {"method": "PBE0", "program": "dft", "values": {"volume": 13.93, "a": 6.276, "c": 12.247}, "minus_measured": {"volume": 0.07, "a": 0.016, "c": -0.002}, "volume_above_measured_percent": 0.5, "vCPU_hours": 0.85, "longest_run": "PBE0 relaxation (30 atoms, 18 k-points, 4 steps): 73 s on 16 vCPUs (AMD EPYC)"}, {"method": "r²SCAN0", "program": "dft", "values": {"volume": 13.77, "a": 6.25, "c": 12.21}, "minus_measured": {"volume": -0.09, "a": -0.01, "c": -0.039}, "volume_above_measured_percent": -0.6, "vCPU_hours": 0.8, "longest_run": "r²SCAN0 relaxation (30 atoms, 18 k-points, 5 steps): 58 s on 16 vCPUs (AMD EPYC)"}, {"method": "r²SCANh", "program": "dft", "values": {"volume": 13.91, "a": 6.271, "c": 12.25}, "minus_measured": {"volume": 0.05, "a": 0.011, "c": 0.001}, "volume_above_measured_percent": 0.4, "vCPU_hours": 0.83, "longest_run": "r²SCAN single point with band energies (30 atoms, 32 k-points, bands at 40 k-points): 81 s on 4 vCPUs (Intel Xeon Platinum 8375C)"}]}}